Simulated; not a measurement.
{"formula": "CaFeSi2O6", "space_group": "C2/c", "property": "thermal expansion", "units": {"mean linear thermal expansion": "10⁻⁶/K"}, "notes": ["The starting structure is a measured one from the Crystallography Open Database, with 20 atoms in the primitive cell.", "The ground states with a U are in r²SCAN+U (U = 2.5 eV on Fe).", "Each ground state has the lowest of a few collinear magnetic orders, which needn't be the real crystal's.", "A method without structure_from relaxed the crystal itself. Its time sums all of its runs on this crystal, with any search of magnetic orders. A method with structure_from starts from that ground state, whose runs its time leaves out, and so does one with relaxed_again_from, which then relaxes the crystal by its own method. Runs on elements and free atoms, which many crystals share, are mostly left out too. Machines differ, so like runs' times can differ severalfold. K-points are counted before symmetry."], "measured": [{"quantity": "mean linear thermal expansion", "value": 9.93, "conditions": "a mean over that range, from 297 to 1,273 K, by x-ray diffraction, on a synthetic single crystal", "source": "Cameron et al., American Mineralogist, 1973"}], "calculated": {"learned potentials": [{"method": "PET-OMat, quasi-harmonic to first order, on a structure that the potential relaxed and DFT didn't", "program": "the learned potential PET-OMat", "relaxed_again_from": "r²SCAN+U", "calculation": "quasi-harmonic phonons in a learned potential", "qualified_as": {"mean linear thermal expansion": "a mean over directions"}, "notes": ["This first-order formula was chosen here over the full quasi-harmonic one because it matched measured expansions better, and this crystal may have been among those compared."], "values": {"mean linear thermal expansion": 11.8}, "minus_measured": {"mean linear thermal expansion": 1.9}, "vCPU_hours": 0.1, "longest_run": "The learned potential PET-OMat, relaxation, and quasi-harmonic phonons in supercells (20-atom unit cell): 80 s on 4 vCPUs (AMD EPYC)"}], "GGAs": [{"method": "PBEsol, quasi-harmonic to first order, on the crystal relaxed again in that", "program": "The DFT code; the learned potential PET-OMat", "relaxed_again_from": "r²SCAN+U", "calculation": "quasi-harmonic phonons", "magnetic_order_of_its_ground_state": "antiferromagnetic", "qualified_as": {"mean linear thermal expansion": "a mean over directions"}, "notes": ["Learned potentials only chose its wavevectors and screened its stability.", "This first-order formula was chosen here over the full quasi-harmonic one because it matched measured expansions better, and this crystal may have been among those compared."], "values": {"mean linear thermal expansion": 12.0}, "minus_measured": {"mean linear thermal expansion": 2.1}, "vCPU_hours": 74, "longest_run": "PBEsol single point (80 atoms, 36 k-points, spin-polarised): 16 min on 16 vCPUs (Intel Xeon)"}], "functionals with a Hubbard U": [{"method": "r²SCAN+U, quasi-harmonic to first order", "program": "The DFT code; the learned potential PET-OMat", "structure_from": "r²SCAN+U", "calculation": "quasi-harmonic phonons", "magnetic_order_of_its_ground_state": "antiferromagnetic", "qualified_as": {"mean linear thermal expansion": "a mean over directions"}, "notes": ["Learned potentials only chose its wavevectors and screened its stability.", "This first-order formula was chosen here over the full quasi-harmonic one because it matched measured expansions better, and this crystal may have been among those compared."], "values": {"mean linear thermal expansion": 12.4}, "minus_measured": {"mean linear thermal expansion": 2.5}, "vCPU_hours": 70, "longest_run": "r²SCAN+U single point (80 atoms, 18 k-points, spin-polarised): 13 min on 16 vCPUs (AMD EPYC)"}]}, "without_a_value": [{"methods": ["quasi-harmonic phonons in a learned potential (potential: PET-MAD)"], "why": "Our set-up doesn't run it: PET-MAD learned from calculations without spin."}, {"methods": ["quasi-harmonic phonons in a learned potential (potential: PET-OMAD)"], "why": "Our set-up doesn't run it: PET-OMAD learned from calculations without spin."}]}